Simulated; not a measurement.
{"formula": "TaCl4", "space_group": "C2/m", "property": "cell", "units": {"volume": "Å³ per atom", "a": "Å", "b": "Å", "c": "Å", "β": "degrees"}, "notes": ["The measured volume is a single paper's, mostly at room temperature, and other papers' can differ from it by 1 or 2%.", "A calculated cell leaves out zero-point and thermal expansion, unless its method names them.", "The starting structure is a measured one from the Crystallography Open Database, with 10 atoms in the primitive cell.", "The measured cell has been carried to the calculated one's setting, which needn't be its paper's.", "A method without structure_from relaxed the crystal itself. Its time sums all of its runs on this crystal, with any search of magnetic orders. A method with structure_from starts from that ground state, whose runs its time leaves out, and so does one with relaxed_again_from, which then relaxes the crystal by its own method. Runs on elements and free atoms, which many crystals share, are mostly left out too. Machines differ, so like runs' times can differ severalfold. K-points are counted before symmetry."], "notes_on_several_methods": [{"methods": ["MACE-MPA-0 (a learned potential that was trained on PBE), at its own relaxed structure and not DFT's", "PET-MAD (a learned potential that was trained on r²SCAN), at its own relaxed structure and not DFT's", "PET-OMat (a learned potential that was trained on PBE), at its own relaxed structure and not DFT's", "PET-OMATPES (a learned potential that was trained on r²SCAN), at its own relaxed structure and not DFT's"], "note": "If its parts are held together only weakly, the volume can be far off, since the energy then changes little with the gaps between them and no potential has dispersion."}], "caution": "Some of these results are doubtful; see the notes after them.", "measured": [{"quantity": "volume", "value": 24.57, "conditions": "at an unlisted temperature", "source": "Zeitschrift für Kristallographie 211, 818, 1996; COD 8103875"}, {"quantity": "a", "value": 11.898, "conditions": "at an unlisted temperature", "source": "Zeitschrift für Kristallographie 211, 818, 1996; COD 8103875"}, {"quantity": "b", "value": 6.775, "conditions": "at an unlisted temperature", "source": "Zeitschrift für Kristallographie 211, 818, 1996; COD 8103875"}, {"quantity": "c", "value": 8.145, "conditions": "at an unlisted temperature", "source": "Zeitschrift für Kristallographie 211, 818, 1996; COD 8103875"}, {"quantity": "β", "value": 131.53, "conditions": "at an unlisted temperature", "source": "Zeitschrift für Kristallographie 211, 818, 1996; COD 8103875"}], "calculated": {"learned potentials": [{"method": "MACE-MPA-0 (a learned potential that was trained on PBE), at its own relaxed structure and not DFT's", "program": "UPET 0.3.1; MACE 0.3.16; ASE 3.30", "calculation": "a look by learned potentials", "qualified_as": {"volume": "in space group Immm"}, "values": {"volume": 29.48}, "minus_measured": {"volume": 4.91}, "vCPU_hours": 0.48, "longest_run": "The learned potentials MACE-MPA-0, PET-MAD, PET-OMat and PET-OMATPES, relaxation in each (36 atoms): 79 s on 4 vCPUs (AMD EPYC)", "time_is_shared_with": ["PET-MAD", "PET-OMATPES", "PET-OMat"]}, {"method": "PET-MAD (a learned potential that was trained on r²SCAN), at its own relaxed structure and not DFT's", "program": "UPET 0.3.1; MACE 0.3.16; ASE 3.30", "calculation": "a look by learned potentials", "values": {"volume": 25.96}, "minus_measured": {"volume": 1.39}, "vCPU_hours": 0.48, "longest_run": "The learned potentials MACE-MPA-0, PET-MAD, PET-OMat and PET-OMATPES, relaxation in each (36 atoms): 79 s on 4 vCPUs (AMD EPYC)", "time_is_shared_with": ["PET-OMATPES", "PET-OMat", "MACE-MPA-0"]}, {"method": "PET-OMat (a learned potential that was trained on PBE), at its own relaxed structure and not DFT's", "program": "UPET 0.3.1; MACE 0.3.16; ASE 3.30", "calculation": "a look by learned potentials", "values": {"volume": 30.09}, "minus_measured": {"volume": 5.52}, "vCPU_hours": 0.48, "longest_run": "The learned potentials MACE-MPA-0, PET-MAD, PET-OMat and PET-OMATPES, relaxation in each (36 atoms): 79 s on 4 vCPUs (AMD EPYC)", "time_is_shared_with": ["PET-MAD", "PET-OMATPES", "MACE-MPA-0"]}, {"method": "PET-OMATPES (a learned potential that was trained on r²SCAN), at its own relaxed structure and not DFT's", "program": "UPET 0.3.1; MACE 0.3.16; ASE 3.30", "calculation": "a look by learned potentials", "values": {"volume": 26.03}, "minus_measured": {"volume": 1.46}, "vCPU_hours": 0.48, "longest_run": "The learned potentials MACE-MPA-0, PET-MAD, PET-OMat and PET-OMATPES, relaxation in each (36 atoms): 79 s on 4 vCPUs (AMD EPYC)", "time_is_shared_with": ["PET-MAD", "PET-OMat", "MACE-MPA-0"]}], "the local density approximation": [{"method": "LDA", "program": "our DFT code", "values": {"volume": 22.55, "a": 11.387, "b": 6.652, "c": 8.001, "β": 131.92}, "minus_measured": {"volume": -2.02, "a": -0.511, "b": -0.123, "c": -0.144, "β": 0.39}, "volume_above_measured_percent": -8.3, "vCPU_hours": 0.13, "longest_run": "Our DFT code, LDA relaxation (10 atoms, 45 k-points, 9 steps): 12 s on 4 vCPUs (Intel Xeon)"}], "GGAs": [{"method": "AM05", "program": "VASP 6.6.1", "caution": "Some of these results are doubtful; see the notes after them.", "values": {"volume": 56.57}, "minus_measured": {"volume": 32.0}, "volume_above_measured_percent": 130.2, "notes_on_the_results": {"notes": ["Its relaxation moved far from the starting structure, so its bonding may differ from the real crystal's."]}}, {"method": "BLYP", "program": "our DFT code", "caution": "Some of these results are doubtful; see the notes after them.", "values": {"volume": 74.84}, "minus_measured": {"volume": 50.27}, "volume_above_measured_percent": 204.6, "vCPU_hours": 0.21, "longest_run": "Our DFT code, BLYP relaxation (10 atoms, 45 k-points, 28 steps): 86 s on 4 vCPUs (Intel Xeon)"}, {"method": "PBE", "program": "VASP 6.6.1", "caution": "Some of these results are doubtful; see the notes after them.", "values": {"volume": 31.46, "a": 13.601, "b": 6.835, "c": 8.87, "β": 130.27}, "minus_measured": {"volume": 6.89, "a": 1.703, "b": 0.06, "c": 0.725, "β": -1.26}, "volume_above_measured_percent": 28.0}, {"method": "PBE", "program": "our DFT code", "caution": "Some of these results are doubtful; see the notes after them.", "values": {"volume": 31.57}, "minus_measured": {"volume": 7.0}, "volume_above_measured_percent": 28.5, "vCPU_hours": 0.13, "longest_run": "Our DFT code, PBE relaxation (10 atoms, 45 k-points, 12 steps): 21 s on 4 vCPUs (Intel Xeon)", "notes_on_the_results": {"notes": ["Its relaxed structure has space group Immm."]}}, {"method": "PBEsol", "program": "our DFT code", "values": {"volume": 26.81, "a": 12.389, "b": 6.721, "c": 8.53, "β": 130.98}, "minus_measured": {"volume": 2.24, "a": 0.491, "b": -0.054, "c": 0.385, "β": -0.55}, "volume_above_measured_percent": 9.1, "vCPU_hours": 0.088, "longest_run": "Our DFT code, PBEsol relaxation (10 atoms, 45 k-points, 10 steps): 15 s on 4 vCPUs (Intel Xeon)"}, {"method": "PBEsol", "program": "VASP 6.6.1", "values": {"volume": 26.77, "a": 12.378, "b": 6.721, "c": 8.501, "β": 130.78}, "minus_measured": {"volume": 2.2, "a": 0.48, "b": -0.054, "c": 0.356, "β": -0.75}, "volume_above_measured_percent": 8.9}, {"method": "revPBE", "program": "our DFT code", "caution": "Some of these results are doubtful; see the notes after them.", "values": {"volume": 41.45}, "minus_measured": {"volume": 16.88}, "volume_above_measured_percent": 68.7, "vCPU_hours": 0.092, "longest_run": "Our DFT code, revPBE relaxation (10 atoms, 45 k-points, 17 steps): 33 s on 4 vCPUs (Intel Xeon)", "notes_on_the_results": {"notes": ["Its relaxed structure has space group Immm."]}}, {"method": "RPBE", "program": "our DFT code", "caution": "Some of these results are doubtful; see the notes after them.", "values": {"volume": 36.13}, "minus_measured": {"volume": 11.56}, "volume_above_measured_percent": 47.0, "vCPU_hours": 0.099, "longest_run": "Our DFT code, RPBE relaxation (10 atoms, 45 k-points, 14 steps): 25 s on 4 vCPUs (Intel Xeon)", "notes_on_the_results": {"notes": ["Its relaxed structure has space group Immm."]}}], "GGAs with dispersion forces": [{"method": "BEEF-vdW", "program": "VASP 6.6.1", "values": {"volume": 27.46, "a": 12.52, "b": 6.881, "c": 8.437, "β": 130.92}, "minus_measured": {"volume": 2.89, "a": 0.622, "b": 0.106, "c": 0.292, "β": -0.61}, "volume_above_measured_percent": 11.7}, {"method": "optB86b-vdW", "program": "VASP 6.6.1", "values": {"volume": 24.35, "a": 11.768, "b": 6.764, "c": 8.201, "β": 131.75}, "minus_measured": {"volume": -0.22, "a": -0.13, "b": -0.011, "c": 0.056, "β": 0.22}, "volume_above_measured_percent": -0.9}, {"method": "optB88-vdW", "program": "VASP 6.6.1", "values": {"volume": 24.49, "a": 11.778, "b": 6.801, "c": 8.199, "β": 131.78}, "minus_measured": {"volume": -0.08, "a": -0.12, "b": 0.026, "c": 0.054, "β": 0.25}, "volume_above_measured_percent": -0.4}, {"method": "PBE+D3", "program": "our DFT code", "values": {"volume": 24.71, "a": 11.859, "b": 6.773, "c": 8.23, "β": 131.62}, "minus_measured": {"volume": 0.14, "a": -0.039, "b": -0.002, "c": 0.085, "β": 0.09}, "volume_above_measured_percent": 0.5, "vCPU_hours": 0.1, "longest_run": "Our DFT code, PBE+D3 relaxation (10 atoms, 180 k-points, 2 steps): 13 s on 16 vCPUs (Intel Xeon)"}, {"method": "rev-vdW-DF2", "program": "VASP 6.6.1", "values": {"volume": 24.42, "a": 11.779, "b": 6.771, "c": 8.207, "β": 131.75}, "minus_measured": {"volume": -0.15, "a": -0.119, "b": -0.004, "c": 0.062, "β": 0.22}, "volume_above_measured_percent": -0.6}, {"method": "revPBE+D3", "program": "our DFT code", "values": {"volume": 24.01, "a": 11.668, "b": 6.767, "c": 8.176, "β": 131.93}, "minus_measured": {"volume": -0.56, "a": -0.23, "b": -0.008, "c": 0.031, "β": 0.4}, "volume_above_measured_percent": -2.3, "vCPU_hours": 0.11, "longest_run": "Our DFT code, revPBE+D3 relaxation (10 atoms, 45 k-points, 9 steps): 14 s on 4 vCPUs (Intel Xeon)"}, {"method": "rVV10", "program": "VASP 6.6.1", "values": {"volume": 24.41, "a": 11.725, "b": 6.846, "c": 8.166, "β": 131.87}, "minus_measured": {"volume": -0.16, "a": -0.173, "b": 0.071, "c": 0.021, "β": 0.34}, "volume_above_measured_percent": -0.7}, {"method": "vdW-DF-cx", "program": "VASP 6.6.1", "values": {"volume": 24.97, "a": 11.93, "b": 6.737, "c": 8.311, "β": 131.63}, "minus_measured": {"volume": 0.4, "a": 0.032, "b": -0.038, "c": 0.166, "β": 0.1}, "volume_above_measured_percent": 1.6}, {"method": "vdW-DF2", "program": "VASP 6.6.1", "values": {"volume": 26.39, "a": 12.116, "b": 6.987, "c": 8.33, "β": 131.55}, "minus_measured": {"volume": 1.82, "a": 0.218, "b": 0.212, "c": 0.185, "β": 0.02}, "volume_above_measured_percent": 7.4}, {"method": "vdW-DF3-opt2", "program": "VASP 6.6.1", "values": {"volume": 23.94, "a": 11.668, "b": 6.756, "c": 8.155, "β": 131.85}, "minus_measured": {"volume": -0.63, "a": -0.23, "b": -0.019, "c": 0.01, "β": 0.32}, "volume_above_measured_percent": -2.6}], "meta-GGAs": [{"method": "LAK", "program": "VASP 6.6.1", "values": {"volume": 24.91, "a": 11.889, "b": 6.846, "c": 8.183, "β": 131.57}, "minus_measured": {"volume": 0.34, "a": -0.009, "b": 0.071, "c": 0.038, "β": 0.04}, "volume_above_measured_percent": 1.4}, {"method": "MS2", "program": "VASP 6.6.1", "values": {"volume": 27.5, "a": 12.613, "b": 6.755, "c": 8.53, "β": 130.82}, "minus_measured": {"volume": 2.93, "a": 0.715, "b": -0.02, "c": 0.385, "β": -0.71}, "volume_above_measured_percent": 11.9}, {"method": "revTPSS", "program": "VASP 6.6.1", "caution": "Some of these results are doubtful; see the notes after them.", "values": {"volume": 35.89, "a": 14.658, "b": 6.767, "c": 9.446, "β": 129.99}, "minus_measured": {"volume": 11.32, "a": 2.76, "b": -0.008, "c": 1.301, "β": -1.54}, "volume_above_measured_percent": 46.0}, {"method": "r²SCAN", "program": "our DFT code", "values": {"volume": 26.2, "a": 12.232, "b": 6.786, "c": 8.412, "β": 131.38}, "minus_measured": {"volume": 1.63, "a": 0.334, "b": 0.011, "c": 0.267, "β": -0.15}, "volume_above_measured_percent": 6.6, "vCPU_hours": 0.11, "longest_run": "Our DFT code, r²SCAN relaxation (10 atoms, 45 k-points, 9 steps): 19 s on 4 vCPUs (Intel Xeon)"}, {"method": "r²SCAN", "program": "VASP 6.6.1", "values": {"volume": 26.14, "a": 12.223, "b": 6.782, "c": 8.395, "β": 131.31}, "minus_measured": {"volume": 1.57, "a": 0.325, "b": 0.007, "c": 0.25, "β": -0.22}, "volume_above_measured_percent": 6.4}, {"method": "r²SCAN", "program": "ABINIT 10.8.3", "values": {"volume": 26.27, "a": 12.261, "b": 6.789, "c": 8.397, "β": 131.26}, "minus_measured": {"volume": 1.7, "a": 0.363, "b": 0.014, "c": 0.252, "β": -0.27}, "volume_above_measured_percent": 6.9}, {"method": "r²SCAN+D3", "program": "our DFT code", "values": {"volume": 24.51, "a": 11.841, "b": 6.76, "c": 8.196, "β": 131.65}, "minus_measured": {"volume": -0.06, "a": -0.057, "b": -0.015, "c": 0.051, "β": 0.12}, "volume_above_measured_percent": -0.3, "vCPU_hours": 0.076, "longest_run": "Our DFT code, r²SCAN+D3 relaxation (10 atoms, 45 k-points, 8 steps): 15 s on 4 vCPUs (Intel Xeon)"}, {"method": "r²SCAN+D4", "program": "our DFT code", "values": {"volume": 25.0, "a": 11.956, "b": 6.769, "c": 8.256, "β": 131.55}, "minus_measured": {"volume": 0.43, "a": 0.058, "b": -0.006, "c": 0.111, "β": 0.02}, "volume_above_measured_percent": 1.7, "vCPU_hours": 0.11, "longest_run": "Our DFT code, r²SCAN+D4 relaxation (10 atoms, 45 k-points, 9 steps): 17 s on 4 vCPUs (Intel Xeon)"}, {"method": "r²SCAN+rVV10", "program": "our DFT code", "values": {"volume": 24.2, "a": 11.755, "b": 6.752, "c": 8.177, "β": 131.78}, "minus_measured": {"volume": -0.37, "a": -0.143, "b": -0.023, "c": 0.032, "β": 0.25}, "volume_above_measured_percent": -1.5, "vCPU_hours": 0.15, "longest_run": "Our DFT code, r²SCAN+rVV10 single point (10 atoms, 45 k-points, spin-polarised): 11 s on 4 vCPUs (AMD EPYC)"}, {"method": "r²SCAN-L", "program": "VASP 6.6.1", "values": {"volume": 25.71, "a": 12.133, "b": 6.776, "c": 8.339, "β": 131.4}, "minus_measured": {"volume": 1.14, "a": 0.235, "b": 0.001, "c": 0.194, "β": -0.13}, "volume_above_measured_percent": 4.6}, {"method": "SCAN", "program": "VASP 6.6.1", "values": {"volume": 25.45, "a": 12.103, "b": 6.756, "c": 8.365, "β": 131.91}, "minus_measured": {"volume": 0.88, "a": 0.205, "b": -0.019, "c": 0.22, "β": 0.38}, "volume_above_measured_percent": 3.6}], "hybrid functionals": [{"method": "B3LYP", "program": "our DFT code", "caution": "Some of these results are doubtful; see the notes after them.", "values": {"volume": 62.88}, "minus_measured": {"volume": 38.31}, "volume_above_measured_percent": 155.9, "vCPU_hours": 1.7, "longest_run": "Our DFT code, B3LYP relaxation (10 atoms, 3×3×3 k-mesh, 22 steps): 4.4 min on 16 vCPUs (Intel Xeon)"}, {"method": "HSE06", "program": "our DFT code", "caution": "Some of these results are doubtful; see the notes after them.", "values": {"volume": 30.66, "a": 13.514, "b": 6.783, "c": 8.796, "β": 130.48}, "minus_measured": {"volume": 6.09, "a": 1.616, "b": 0.008, "c": 0.651, "β": -1.05}, "volume_above_measured_percent": 24.8, "vCPU_hours": 0.67, "longest_run": "Our DFT code, HSE06 relaxation (10 atoms, 3×3×3 k-mesh, 11 steps): 43 s on 16 vCPUs (Intel Xeon)"}, {"method": "HSE06", "program": "VASP 6.6.1", "caution": "Some of these results are doubtful; see the notes after them.", "values": {"volume": 31.22, "a": 13.534, "b": 6.773, "c": 8.921, "β": 130.23}, "minus_measured": {"volume": 6.65, "a": 1.636, "b": -0.002, "c": 0.776, "β": -1.3}, "volume_above_measured_percent": 27.0}, {"method": "HSE06+D3", "program": "our DFT code", "values": {"volume": 23.82, "a": 11.702, "b": 6.722, "c": 8.111, "β": 131.69}, "minus_measured": {"volume": -0.75, "a": -0.196, "b": -0.053, "c": -0.034, "β": 0.16}, "volume_above_measured_percent": -3.1, "vCPU_hours": 0.57, "longest_run": "Our DFT code, HSE06+D3 relaxation (10 atoms, 3×3×3 k-mesh, 8 steps): 53 s on 16 vCPUs (Intel Xeon)"}, {"method": "HSEsol", "program": "our DFT code", "values": {"volume": 26.94, "a": 12.455, "b": 6.71, "c": 8.555, "β": 131.1}, "minus_measured": {"volume": 2.37, "a": 0.557, "b": -0.065, "c": 0.41, "β": -0.43}, "volume_above_measured_percent": 9.6, "vCPU_hours": 1.9, "longest_run": "Our DFT code, HSEsol relaxation (10 atoms, 3×3×3 k-mesh, 8 steps): 5.2 min on 16 vCPUs (Intel Xeon)"}, {"method": "PBE0", "program": "our DFT code", "caution": "Some of these results are doubtful; see the notes after them.", "values": {"volume": 30.7, "a": 13.517, "b": 6.782, "c": 8.804, "β": 130.47}, "minus_measured": {"volume": 6.13, "a": 1.619, "b": 0.007, "c": 0.659, "β": -1.06}, "volume_above_measured_percent": 24.9, "vCPU_hours": 1.1, "longest_run": "Our DFT code, PBE0 relaxation (10 atoms, 3×3×3 k-mesh, 12 steps): 2.5 min on 16 vCPUs (Intel Xeon)"}, {"method": "r²SCAN0", "program": "our DFT code", "values": {"volume": 26.21, "a": 12.265, "b": 6.758, "c": 8.423, "β": 131.33}, "minus_measured": {"volume": 1.64, "a": 0.367, "b": -0.017, "c": 0.278, "β": -0.2}, "volume_above_measured_percent": 6.7, "vCPU_hours": 0.5, "longest_run": "Our DFT code, r²SCAN0 relaxation (10 atoms, 3×3×3 k-mesh, 6 steps): 51 s on 16 vCPUs (Intel Xeon)"}, {"method": "r²SCANh", "program": "our DFT code", "values": {"volume": 26.21, "a": 12.251, "b": 6.775, "c": 8.409, "β": 131.31}, "minus_measured": {"volume": 1.64, "a": 0.353, "b": 0.0, "c": 0.264, "β": -0.22}, "volume_above_measured_percent": 6.7, "vCPU_hours": 0.62, "longest_run": "Our DFT code, r²SCANh relaxation (10 atoms, 3×3×3 k-mesh, 7 steps): 71 s on 16 vCPUs (Intel Xeon)"}]}, "without_a_value": [{"methods": ["OFR2 in VASP"], "why": "Our set-up doesn't run it."}], "notes_on_the_results": {"notes_on_several_methods": [{"methods": ["AM05", "BLYP", "PBE", "revPBE", "RPBE", "revTPSS", "B3LYP", "HSE06", "PBE0"], "note": "Its layers, chains or molecules are all but unbound in this functional, so its volume probably depends on where the relaxation stopped."}, {"methods": ["BLYP", "PBE in VASP 6.6.1", "revTPSS", "B3LYP", "HSE06 in our DFT code", "PBE0"], "note": "Its relaxed structure has space group Immm, to within 0.1 Å."}]}}